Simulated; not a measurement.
{"formula": "MnSi", "space_group": "P2_13", "property": "cell", "units": {"volume": "Å³ per atom", "a": "Å"}, "notes": ["The measured volume is a single paper's, mostly at room temperature, and other papers' can differ from it by 1 or 2%.", "A calculated cell leaves out zero-point and thermal expansion, unless its method names them.", "The starting structure is a measured one from the Crystallography Open Database, with 8 atoms in the primitive cell.", "Each ground state has the lowest of a few collinear magnetic orders, which needn't be the real crystal's.", "A method without structure_from relaxed the crystal itself. Its time sums all of its runs on this crystal, with any search of magnetic orders. A method with structure_from starts from that ground state, whose runs its time leaves out, and so does one with relaxed_again_from, which then relaxes the crystal by its own method. Runs on elements and free atoms, which many crystals share, are mostly left out too. Machines differ, so like runs' times can differ severalfold. K-points are counted before symmetry."], "measured": [{"quantity": "volume", "value": 11.82, "conditions": "at an unlisted temperature", "source": "Jørgensen and Rasmussen, Powder Diffraction, 1991; COD 9013972"}, {"quantity": "a", "value": 4.556, "conditions": "at an unlisted temperature", "source": "Jørgensen and Rasmussen, Powder Diffraction, 1991; COD 9013972"}], "calculated": {"learned potentials": [{"method": "MACE-MPA-0 (a learned potential that was trained on PBE), at its own relaxed structure and not DFT's", "program": "UPET 0.3.1; MACE 0.3.16; ASE 3.30", "calculation": "a look by learned potentials", "values": {"volume": 11.77}, "minus_measured": {"volume": -0.05}, "vCPU_hours": 0.54, "longest_run": "The learned potentials MACE-MPA-0, PET-MAD, PET-OMat and PET-OMATPES, relaxation in each (82 atoms): 81 s on 4 vCPUs (Intel Xeon)", "time_is_shared_with": ["PET-OMATPES", "PET-OMat"]}, {"method": "PET-OMat (a learned potential that was trained on PBE), at its own relaxed structure and not DFT's", "program": "UPET 0.3.1; MACE 0.3.16; ASE 3.30", "calculation": "a look by learned potentials", "values": {"volume": 11.56}, "minus_measured": {"volume": -0.26}, "vCPU_hours": 0.54, "longest_run": "The learned potentials MACE-MPA-0, PET-MAD, PET-OMat and PET-OMATPES, relaxation in each (82 atoms): 81 s on 4 vCPUs (Intel Xeon)", "time_is_shared_with": ["PET-OMATPES", "MACE-MPA-0"]}, {"method": "PET-OMATPES (a learned potential that was trained on r²SCAN), at its own relaxed structure and not DFT's", "program": "UPET 0.3.1; MACE 0.3.16; ASE 3.30", "calculation": "a look by learned potentials", "values": {"volume": 11.27}, "minus_measured": {"volume": -0.55}, "vCPU_hours": 0.54, "longest_run": "The learned potentials MACE-MPA-0, PET-MAD, PET-OMat and PET-OMATPES, relaxation in each (82 atoms): 81 s on 4 vCPUs (Intel Xeon)", "time_is_shared_with": ["PET-OMat", "MACE-MPA-0"]}], "the local density approximation": [{"method": "LDA", "program": "our DFT code", "values": {"volume": 10.86, "a": 4.429}, "minus_measured": {"volume": -0.96, "a": -0.127}, "volume_above_measured_percent": -8.2, "magnetic_order": "ferromagnetic", "vCPU_hours": 2.9, "longest_run": "Our DFT code, LDA single point (16 atoms, 216 k-points, spin-polarised, light settings): 91 s on 16 vCPUs (AMD EPYC)"}], "GGAs": [{"method": "AM05", "program": "VASP 6.6.1", "values": {"volume": 11.11, "a": 4.462}, "minus_measured": {"volume": -0.71, "a": -0.094}, "volume_above_measured_percent": -6.1, "magnetic_order": "ferromagnetic"}, {"method": "BLYP", "program": "our DFT code", "values": {"volume": 12.06, "a": 4.587}, "minus_measured": {"volume": 0.24, "a": 0.031}, "volume_above_measured_percent": 2.1, "magnetic_order": "ferromagnetic", "vCPU_hours": 3.1, "longest_run": "Our DFT code, BLYP single point (16 atoms, 216 k-points, spin-polarised, light settings): 2.0 min on 16 vCPUs (AMD EPYC)"}, {"method": "PBE", "program": "VASP 6.6.1", "values": {"volume": 11.54, "a": 4.519}, "minus_measured": {"volume": -0.28, "a": -0.037}, "volume_above_measured_percent": -2.4, "magnetic_order": "ferromagnetic"}, {"method": "PBE", "program": "our DFT code", "values": {"volume": 11.53, "a": 4.518}, "minus_measured": {"volume": -0.29, "a": -0.038}, "volume_above_measured_percent": -2.5, "magnetic_order": "ferromagnetic", "vCPU_hours": 4.6, "longest_run": "Our DFT code, PBE single point (16 atoms, 216 k-points, spin-polarised, light settings): 4.4 min on 16 vCPUs (Intel Xeon)"}, {"method": "PBEsol", "program": "our DFT code", "values": {"volume": 11.17, "a": 4.47}, "minus_measured": {"volume": -0.65, "a": -0.086}, "volume_above_measured_percent": -5.5, "magnetic_order": "ferromagnetic", "vCPU_hours": 2.6, "longest_run": "Our DFT code, PBEsol single point (16 atoms, 216 k-points, spin-polarised, light settings): 3.9 min on 16 vCPUs (Intel Xeon)"}, {"method": "PBEsol", "program": "VASP 6.6.1", "values": {"volume": 11.19, "a": 4.474}, "minus_measured": {"volume": -0.63, "a": -0.082}, "volume_above_measured_percent": -5.3, "magnetic_order": "ferromagnetic"}, {"method": "revPBE", "program": "our DFT code", "values": {"volume": 11.68, "a": 4.538}, "minus_measured": {"volume": -0.14, "a": -0.018}, "volume_above_measured_percent": -1.2, "magnetic_order": "ferromagnetic", "vCPU_hours": 3.7, "longest_run": "Our DFT code, revPBE single point (16 atoms, 216 k-points, spin-polarised, light settings): 3.0 min on 16 vCPUs (AMD EPYC)"}, {"method": "RPBE", "program": "our DFT code", "values": {"volume": 11.74, "a": 4.546}, "minus_measured": {"volume": -0.08, "a": -0.01}, "volume_above_measured_percent": -0.7, "magnetic_order": "ferromagnetic", "vCPU_hours": 2.5, "longest_run": "Our DFT code, RPBE single point (8 atoms, 432 k-points, spin-polarised, light settings): 55 s on 4 vCPUs (Intel Xeon)"}], "GGAs with dispersion forces": [{"method": "BEEF-vdW", "program": "VASP 6.6.1", "values": {"volume": 11.54, "a": 4.519}, "minus_measured": {"volume": -0.28, "a": -0.037}, "volume_above_measured_percent": -2.4, "magnetic_order": "ferromagnetic"}, {"method": "optB86b-vdW", "program": "VASP 6.6.1", "values": {"volume": 11.41, "a": 4.502}, "minus_measured": {"volume": -0.41, "a": -0.054}, "volume_above_measured_percent": -3.5, "magnetic_order": "ferromagnetic"}, {"method": "optB88-vdW", "program": "VASP 6.6.1", "values": {"volume": 11.6, "a": 4.528}, "minus_measured": {"volume": -0.22, "a": -0.028}, "volume_above_measured_percent": -1.8, "magnetic_order": "ferromagnetic"}, {"method": "PBE+D3", "program": "our DFT code", "values": {"volume": 11.18, "a": 4.472}, "minus_measured": {"volume": -0.64, "a": -0.084}, "volume_above_measured_percent": -5.4, "magnetic_order": "ferromagnetic", "vCPU_hours": 3.3, "longest_run": "Our DFT code, PBE+D3 relaxation (16 atoms, 216 k-points, spin-polarised, 5 steps): 1.9 min on 16 vCPUs (Intel Xeon)"}, {"method": "rev-vdW-DF2", "program": "VASP 6.6.1", "values": {"volume": 11.42, "a": 4.504}, "minus_measured": {"volume": -0.4, "a": -0.052}, "volume_above_measured_percent": -3.4, "magnetic_order": "ferromagnetic"}, {"method": "revPBE+D3", "program": "our DFT code", "values": {"volume": 11.01, "a": 4.449}, "minus_measured": {"volume": -0.81, "a": -0.107}, "volume_above_measured_percent": -6.9, "magnetic_order": "ferromagnetic", "vCPU_hours": 3.3, "longest_run": "Our DFT code, revPBE+D3 relaxation (16 atoms, 216 k-points, spin-polarised, 5 steps): 2.0 min on 16 vCPUs (Intel Xeon)"}, {"method": "rVV10", "program": "VASP 6.6.1", "values": {"volume": 11.65, "a": 4.533}, "minus_measured": {"volume": -0.17, "a": -0.023}, "volume_above_measured_percent": -1.5, "magnetic_order": "ferromagnetic"}, {"method": "vdW-DF-cx", "program": "VASP 6.6.1", "values": {"volume": 11.3, "a": 4.488}, "minus_measured": {"volume": -0.52, "a": -0.068}, "volume_above_measured_percent": -4.4, "magnetic_order": "ferromagnetic"}, {"method": "vdW-DF2", "program": "VASP 6.6.1", "values": {"volume": 12.2, "a": 4.604}, "minus_measured": {"volume": 0.38, "a": 0.048}, "volume_above_measured_percent": 3.2, "magnetic_order": "ferromagnetic"}, {"method": "vdW-DF3-opt2", "program": "VASP 6.6.1", "values": {"volume": 11.38, "a": 4.499}, "minus_measured": {"volume": -0.44, "a": -0.057}, "volume_above_measured_percent": -3.7, "magnetic_order": "ferromagnetic"}], "meta-GGAs": [{"method": "LAK", "program": "VASP 6.6.1", "values": {"volume": 12.24, "a": 4.61}, "minus_measured": {"volume": 0.42, "a": 0.054}, "volume_above_measured_percent": 3.6, "magnetic_order": "ferromagnetic"}, {"method": "MS2", "program": "VASP 6.6.1", "notes": ["In our tests on magnetic metals, MS2's runs in VASP on one structure settled in states up to 0.17 eV per atom apart."], "values": {"volume": 11.33, "a": 4.493}, "minus_measured": {"volume": -0.49, "a": -0.063}, "volume_above_measured_percent": -4.1, "magnetic_order": "ferromagnetic"}, {"method": "OFR2", "program": "VASP 6.6.1", "values": {"volume": 11.25, "a": 4.482}, "minus_measured": {"volume": -0.57, "a": -0.074}, "volume_above_measured_percent": -4.8, "magnetic_order": "ferromagnetic"}, {"method": "revTPSS", "program": "VASP 6.6.1", "values": {"volume": 11.2, "a": 4.475}, "minus_measured": {"volume": -0.62, "a": -0.081}, "volume_above_measured_percent": -5.2, "magnetic_order": "ferromagnetic"}, {"method": "r²SCAN", "program": "our DFT code", "values": {"volume": 11.82, "a": 4.556}, "minus_measured": {"volume": 0.0, "a": 0.0}, "volume_above_measured_percent": 0.0, "magnetic_order": "ferromagnetic", "vCPU_hours": 5.0, "longest_run": "Our DFT code, r²SCAN relaxation (16 atoms, 200 k-points, spin-polarised, 5 steps): 3.9 min on 16 vCPUs (Intel Xeon)"}, {"method": "r²SCAN", "program": "VASP 6.6.1", "values": {"volume": 11.84, "a": 4.558}, "minus_measured": {"volume": 0.02, "a": 0.002}, "volume_above_measured_percent": 0.1, "magnetic_order": "ferromagnetic"}, {"method": "r²SCAN+D3", "program": "our DFT code", "values": {"volume": 11.65, "a": 4.534}, "minus_measured": {"volume": -0.17, "a": -0.022}, "volume_above_measured_percent": -1.4, "magnetic_order": "ferromagnetic", "vCPU_hours": 4.8, "longest_run": "Our DFT code, r²SCAN+D3 relaxation (16 atoms, 196 k-points, spin-polarised, 8 steps): 2.7 min on 16 vCPUs (AMD EPYC)"}, {"method": "r²SCAN+D4", "program": "our DFT code", "values": {"volume": 11.71, "a": 4.541}, "minus_measured": {"volume": -0.11, "a": -0.015}, "volume_above_measured_percent": -1.0, "magnetic_order": "ferromagnetic", "vCPU_hours": 6.1, "longest_run": "Our DFT code, r²SCAN+D4 relaxation (16 atoms, 196 k-points, spin-polarised, 10 steps): 7.2 min on 16 vCPUs (AMD EPYC)"}, {"method": "r²SCAN+rVV10", "program": "our DFT code", "values": {"volume": 11.75, "a": 4.547}, "minus_measured": {"volume": -0.07, "a": -0.009}, "volume_above_measured_percent": -0.6, "magnetic_order": "ferromagnetic", "vCPU_hours": 4.0, "longest_run": "Our DFT code, r²SCAN+rVV10 relaxation (16 atoms, 200 k-points, spin-polarised, 6 steps): 3.0 min on 16 vCPUs (AMD EPYC)"}, {"method": "SCAN", "program": "VASP 6.6.1", "values": {"volume": 11.73, "a": 4.545}, "minus_measured": {"volume": -0.09, "a": -0.011}, "volume_above_measured_percent": -0.7, "magnetic_order": "ferromagnetic"}], "hybrid functionals": [{"method": "B3LYP", "program": "our DFT code", "values": {"volume": 13.35, "a": 4.744}, "minus_measured": {"volume": 1.53, "a": 0.188}, "volume_above_measured_percent": 12.9, "magnetic_order": "antiferromagnetic, undecided", "vCPU_hours": 43, "longest_run": "Our DFT code, B3LYP relaxation (16 atoms, 64 k-points, spin-polarised, 7 steps): 1.8 h on 16 vCPUs (AMD EPYC)"}, {"method": "HSE06", "program": "our DFT code", "values": {"volume": 13.34, "a": 4.743}, "minus_measured": {"volume": 1.52, "a": 0.187}, "volume_above_measured_percent": 12.8, "magnetic_order": "antiferromagnetic", "vCPU_hours": 16, "longest_run": "Our DFT code, HSE06 relaxation (16 atoms, 64 k-points, spin-polarised, 8 steps): 29 min on 16 vCPUs (AMD EPYC)"}, {"method": "HSE06+D3", "program": "our DFT code", "values": {"volume": 12.35, "a": 4.623}, "minus_measured": {"volume": 0.53, "a": 0.067}, "volume_above_measured_percent": 4.5, "magnetic_order": "antiferromagnetic, undecided", "vCPU_hours": 16, "longest_run": "Our DFT code, HSE06+D3 relaxation (16 atoms, 64 k-points, spin-polarised, 6 steps): 26 min on 16 vCPUs (AMD EPYC)"}, {"method": "HSEsol", "program": "our DFT code", "values": {"volume": 12.56, "a": 4.65}, "minus_measured": {"volume": 0.74, "a": 0.094}, "volume_above_measured_percent": 6.3, "magnetic_order": "antiferromagnetic, undecided", "vCPU_hours": 15, "longest_run": "Our DFT code, HSEsol relaxation (16 atoms, 64 k-points, spin-polarised, 6 steps): 16 min on 16 vCPUs (AMD EPYC)"}, {"method": "PBE0", "program": "our DFT code", "values": {"volume": 13.14, "a": 4.72}, "minus_measured": {"volume": 1.32, "a": 0.164}, "volume_above_measured_percent": 11.2, "magnetic_order": "ferrimagnetic", "vCPU_hours": 31, "longest_run": "Our DFT code, PBE0 relaxation (16 atoms, 64 k-points, spin-polarised, 11 steps): 51 min on 16 vCPUs (AMD EPYC)"}, {"method": "r²SCAN0", "program": "our DFT code", "values": {"volume": 13.87, "a": 4.805}, "minus_measured": {"volume": 2.05, "a": 0.249}, "volume_above_measured_percent": 17.3, "magnetic_order": "ferrimagnetic", "vCPU_hours": 29, "longest_run": "Our DFT code, r²SCAN0 relaxation (16 atoms, 64 k-points, spin-polarised, 10 steps): 41 min on 16 vCPUs (AMD EPYC)"}, {"method": "r²SCANh", "program": "our DFT code", "values": {"volume": 12.07, "a": 4.587}, "minus_measured": {"volume": 0.25, "a": 0.031}, "volume_above_measured_percent": 2.1, "magnetic_order": "ferromagnetic, undecided", "vCPU_hours": 17, "longest_run": "Our DFT code, r²SCANh relaxation (16 atoms, 64 k-points, spin-polarised, 5 steps): 26 min on 16 vCPUs (AMD EPYC)"}]}, "without_a_value": [{"methods": ["r²SCAN in ABINIT"], "why": "It gave no result. The electrons did not reach self-consistency."}, {"methods": ["PBE+U in our DFT code"], "why": "Our set-up doesn't run it: PBE+U's Hubbard U and elements' energies were fitted to oxides, and don't hold in an alloy."}, {"methods": ["r²SCAN-L in VASP"], "why": "Our set-up doesn't run it."}]}